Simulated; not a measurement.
{"formula": "PbCu2O2", "space_group": "C2/c", "property": "cell", "units": {"volume": "Å³ per atom", "a": "Å", "b": "Å", "c": "Å", "β": "degrees"}, "notes": ["The measured volume is a single paper's, mostly at room temperature, and other papers' can differ from it by 1 or 2%.", "A calculated cell leaves out zero-point and thermal expansion, unless its method names them.", "The starting structure is a measured one from the Crystallography Open Database, with 10 atoms in the primitive cell.", "The measured cell has been carried to the calculated one's setting, which needn't be its paper's.", "A method without structure_from relaxed the crystal itself. Its time sums all of its runs on this crystal, with any search of magnetic orders. A method with structure_from starts from that ground state, whose runs its time leaves out, and so does one with relaxed_again_from, which then relaxes the crystal by its own method. Runs on elements and free atoms, which many crystals share, are mostly left out too. Machines differ, so like runs' times can differ severalfold. K-points are counted before symmetry."], "measured": [{"quantity": "volume", "value": 15.08, "conditions": "at an unlisted temperature", "source": "Szillat and Teske, Zeitschrift für anorganische und allgemeine Chemie 620, 1307, 1994; COD 1535315"}, {"quantity": "a", "value": 8.222, "conditions": "at an unlisted temperature", "source": "Szillat and Teske, Zeitschrift für anorganische und allgemeine Chemie 620, 1307, 1994; COD 1535315"}, {"quantity": "b", "value": 8.289, "conditions": "at an unlisted temperature", "source": "Szillat and Teske, Zeitschrift für anorganische und allgemeine Chemie 620, 1307, 1994; COD 1535315"}, {"quantity": "c", "value": 6.015, "conditions": "at an unlisted temperature", "source": "Szillat and Teske, Zeitschrift für anorganische und allgemeine Chemie 620, 1307, 1994; COD 1535315"}, {"quantity": "β", "value": 132.62, "conditions": "at an unlisted temperature", "source": "Szillat and Teske, Zeitschrift für anorganische und allgemeine Chemie 620, 1307, 1994; COD 1535315"}], "calculated": {"the local density approximation": [{"method": "LDA", "program": "our DFT code", "values": {"volume": 13.95, "a": 7.955, "b": 8.052, "c": 5.99, "β": 133.35}, "minus_measured": {"volume": -1.13, "a": -0.267, "b": -0.237, "c": -0.025, "β": 0.73}, "volume_above_measured_percent": -7.5, "vCPU_hours": 0.13, "longest_run": "Our DFT code, LDA single point (10 atoms, 384 k-points): 18 s on 4 vCPUs (Intel Xeon)"}], "GGAs": [{"method": "AM05", "program": "VASP 6.6.1", "values": {"volume": 14.83, "a": 8.107, "b": 8.249, "c": 6.04, "β": 132.73}, "minus_measured": {"volume": -0.25, "a": -0.115, "b": -0.04, "c": 0.025, "β": 0.11}, "volume_above_measured_percent": -1.6}, {"method": "BLYP", "program": "our DFT code", "values": {"volume": 17.17, "a": 8.476, "b": 8.819, "c": 6.105, "β": 131.18}, "minus_measured": {"volume": 2.09, "a": 0.254, "b": 0.53, "c": 0.09, "β": -1.44}, "volume_above_measured_percent": 13.9, "vCPU_hours": 0.12, "longest_run": "Our DFT code, BLYP relaxation (10 atoms, 60 k-points, 8 steps): 14 s on 4 vCPUs (Intel Xeon)"}, {"method": "PBE", "program": "VASP 6.6.1", "values": {"volume": 15.81, "a": 8.253, "b": 8.483, "c": 6.093, "β": 132.14}, "minus_measured": {"volume": 0.73, "a": 0.031, "b": 0.194, "c": 0.078, "β": -0.48}, "volume_above_measured_percent": 4.8}, {"method": "PBE", "program": "our DFT code", "values": {"volume": 15.77, "a": 8.249, "b": 8.473, "c": 6.089, "β": 132.16}, "minus_measured": {"volume": 0.69, "a": 0.027, "b": 0.184, "c": 0.074, "β": -0.46}, "volume_above_measured_percent": 4.6, "vCPU_hours": 0.091, "longest_run": "Our DFT code, PBE relaxation (10 atoms, 60 k-points, 7 steps): 13 s on 4 vCPUs (Intel Xeon)"}, {"method": "PBEsol", "program": "our DFT code", "values": {"volume": 14.58, "a": 8.058, "b": 8.19, "c": 6.041, "β": 132.99}, "minus_measured": {"volume": -0.5, "a": -0.164, "b": -0.099, "c": 0.026, "β": 0.37}, "volume_above_measured_percent": -3.3, "vCPU_hours": 0.12, "longest_run": "Our DFT code, PBEsol relaxation (10 atoms, 5×5×5 k-mesh, 7 steps): 19 s on 4 vCPUs (Intel Xeon)"}, {"method": "PBEsol", "program": "VASP 6.6.1", "values": {"volume": 14.64, "a": 8.082, "b": 8.193, "c": 6.046, "β": 133}, "minus_measured": {"volume": -0.44, "a": -0.14, "b": -0.096, "c": 0.031, "β": 0.38}, "volume_above_measured_percent": -2.9}, {"method": "revPBE", "program": "our DFT code", "values": {"volume": 16.45, "a": 8.349, "b": 8.621, "c": 6.118, "β": 131.66}, "minus_measured": {"volume": 1.37, "a": 0.127, "b": 0.332, "c": 0.103, "β": -0.96}, "volume_above_measured_percent": 9.1, "vCPU_hours": 0.098, "longest_run": "Our DFT code, revPBE single point (10 atoms, 6×6×6 k-mesh): 13 s on 4 vCPUs (Intel Xeon)"}, {"method": "RPBE", "program": "our DFT code", "values": {"volume": 16.73, "a": 8.39, "b": 8.68, "c": 6.129, "β": 131.45}, "minus_measured": {"volume": 1.65, "a": 0.168, "b": 0.391, "c": 0.114, "β": -1.17}, "volume_above_measured_percent": 10.9, "vCPU_hours": 0.093, "longest_run": "Our DFT code, RPBE relaxation (10 atoms, 60 k-points, 7 steps): 14 s on 4 vCPUs (Intel Xeon)"}], "GGAs with dispersion forces": [{"method": "BEEF-vdW", "program": "VASP 6.6.1", "values": {"volume": 16.34, "a": 8.356, "b": 8.58, "c": 6.142, "β": 132.07}, "minus_measured": {"volume": 1.26, "a": 0.134, "b": 0.291, "c": 0.127, "β": -0.55}, "volume_above_measured_percent": 8.4}, {"method": "optB86b-vdW", "program": "VASP 6.6.1", "values": {"volume": 15.07, "a": 8.147, "b": 8.284, "c": 6.09, "β": 132.83}, "minus_measured": {"volume": -0.01, "a": -0.075, "b": -0.005, "c": 0.075, "β": 0.21}, "volume_above_measured_percent": -0.1}, {"method": "optB88-vdW", "program": "VASP 6.6.1", "values": {"volume": 15.48, "a": 8.199, "b": 8.415, "c": 6.089, "β": 132.52}, "minus_measured": {"volume": 0.4, "a": -0.023, "b": 0.126, "c": 0.074, "β": -0.1}, "volume_above_measured_percent": 2.6}, {"method": "PBE+D3", "program": "our DFT code", "values": {"volume": 14.84, "a": 8.121, "b": 8.188, "c": 6.108, "β": 133.04}, "minus_measured": {"volume": -0.24, "a": -0.101, "b": -0.101, "c": 0.093, "β": 0.42}, "volume_above_measured_percent": -1.6, "vCPU_hours": 0.12, "longest_run": "Our DFT code, PBE+D3 single point (10 atoms, 252 k-points): 15 s on 4 vCPUs (Intel Xeon)"}, {"method": "rev-vdW-DF2", "program": "VASP 6.6.1", "values": {"volume": 15.25, "a": 8.17, "b": 8.351, "c": 6.077, "β": 132.66}, "minus_measured": {"volume": 0.17, "a": -0.052, "b": 0.062, "c": 0.062, "β": 0.04}, "volume_above_measured_percent": 1.1}, {"method": "revPBE+D3", "program": "our DFT code", "values": {"volume": 14.58, "a": 8.095, "b": 8.068, "c": 6.151, "β": 133.48}, "minus_measured": {"volume": -0.5, "a": -0.127, "b": -0.221, "c": 0.136, "β": 0.86}, "volume_above_measured_percent": -3.4, "vCPU_hours": 0.12, "longest_run": "Our DFT code, revPBE+D3 single point (10 atoms, 288 k-points): 16 s on 4 vCPUs (Intel Xeon)"}, {"method": "rVV10", "program": "VASP 6.6.1", "values": {"volume": 15.77, "a": 8.273, "b": 8.438, "c": 6.145, "β": 132.66}, "minus_measured": {"volume": 0.69, "a": 0.051, "b": 0.149, "c": 0.13, "β": 0.04}, "volume_above_measured_percent": 4.6}, {"method": "vdW-DF-cx", "program": "VASP 6.6.1", "values": {"volume": 14.73, "a": 8.095, "b": 8.197, "c": 6.079, "β": 133.08}, "minus_measured": {"volume": -0.35, "a": -0.127, "b": -0.092, "c": 0.064, "β": 0.46}, "volume_above_measured_percent": -2.3}, {"method": "vdW-DF2", "program": "VASP 6.6.1", "values": {"volume": 17.45, "a": 8.542, "b": 8.82, "c": 6.2, "β": 131.67}, "minus_measured": {"volume": 2.37, "a": 0.32, "b": 0.531, "c": 0.185, "β": -0.95}, "volume_above_measured_percent": 15.7}, {"method": "vdW-DF3-opt2", "program": "VASP 6.6.1", "values": {"volume": 15.15, "a": 8.158, "b": 8.32, "c": 6.077, "β": 132.73}, "minus_measured": {"volume": 0.07, "a": -0.064, "b": 0.031, "c": 0.062, "β": 0.11}, "volume_above_measured_percent": 0.4}], "meta-GGAs": [{"method": "LAK", "program": "VASP 6.6.1", "values": {"volume": 16.49, "a": 8.38, "b": 8.68, "c": 6.063, "β": 131.58}, "minus_measured": {"volume": 1.41, "a": 0.158, "b": 0.391, "c": 0.048, "β": -1.04}, "volume_above_measured_percent": 9.4}, {"method": "MS2", "program": "VASP 6.6.1", "values": {"volume": 14.6, "a": 8.013, "b": 8.229, "c": 6.043, "β": 132.89}, "minus_measured": {"volume": -0.48, "a": -0.209, "b": -0.06, "c": 0.028, "β": 0.27}, "volume_above_measured_percent": -3.2}, {"method": "revTPSS", "program": "VASP 6.6.1", "values": {"volume": 14.5, "a": 8.033, "b": 8.139, "c": 6.108, "β": 133.43}, "minus_measured": {"volume": -0.58, "a": -0.189, "b": -0.15, "c": 0.093, "β": 0.81}, "volume_above_measured_percent": -3.9}, {"method": "r²SCAN", "program": "our DFT code", "values": {"volume": 15.03, "a": 8.125, "b": 8.349, "c": 6.013, "β": 132.51}, "minus_measured": {"volume": -0.05, "a": -0.097, "b": 0.06, "c": -0.002, "β": -0.11}, "volume_above_measured_percent": -0.3, "vCPU_hours": 0.11, "longest_run": "Our DFT code, r²SCAN single point with band energies (10 atoms, 144 k-points, bands at 59 k-points): 13 s on 4 vCPUs (AMD EPYC)"}, {"method": "r²SCAN", "program": "VASP 6.6.1", "values": {"volume": 15.03, "a": 8.13, "b": 8.335, "c": 6.022, "β": 132.56}, "minus_measured": {"volume": -0.05, "a": -0.092, "b": 0.046, "c": 0.007, "β": -0.06}, "volume_above_measured_percent": -0.4}, {"method": "r²SCAN", "program": "ABINIT 10.8.3", "values": {"volume": 15.11, "a": 8.128, "b": 8.379, "c": 6.025, "β": 132.58}, "minus_measured": {"volume": 0.03, "a": -0.094, "b": 0.09, "c": 0.01, "β": -0.04}, "volume_above_measured_percent": 0.2}, {"method": "r²SCAN+D3", "program": "our DFT code", "values": {"volume": 14.63, "a": 8.072, "b": 8.22, "c": 6.021, "β": 132.92}, "minus_measured": {"volume": -0.45, "a": -0.15, "b": -0.069, "c": 0.006, "β": 0.3}, "volume_above_measured_percent": -3.0, "vCPU_hours": 0.11, "longest_run": "Our DFT code, r²SCAN+D3 single point with band energies (10 atoms, 150 k-points, bands at 68 k-points): 17 s on 4 vCPUs (Intel Xeon)"}, {"method": "r²SCAN+D4", "program": "our DFT code", "values": {"volume": 14.76, "a": 8.094, "b": 8.259, "c": 6.018, "β": 132.8}, "minus_measured": {"volume": -0.32, "a": -0.128, "b": -0.03, "c": 0.003, "β": 0.18}, "volume_above_measured_percent": -2.2, "vCPU_hours": 0.11, "longest_run": "Our DFT code, r²SCAN+D4 single point with band energies (10 atoms, 150 k-points, bands at 59 k-points): 15 s on 4 vCPUs (Intel Xeon)"}, {"method": "r²SCAN+rVV10", "program": "our DFT code", "values": {"volume": 14.63, "a": 8.066, "b": 8.228, "c": 6.022, "β": 132.93}, "minus_measured": {"volume": -0.45, "a": -0.156, "b": -0.061, "c": 0.007, "β": 0.31}, "volume_above_measured_percent": -3.0, "vCPU_hours": 0.074, "longest_run": "Our DFT code, r²SCAN+rVV10 single point with band energies (10 atoms, 150 k-points, bands at 258 k-points): 18 s on 4 vCPUs (Intel Xeon 6975P-C)"}, {"method": "SCAN", "program": "VASP 6.6.1", "values": {"volume": 14.89, "a": 8.106, "b": 8.287, "c": 6.027, "β": 132.65}, "minus_measured": {"volume": -0.19, "a": -0.116, "b": -0.002, "c": 0.012, "β": 0.03}, "volume_above_measured_percent": -1.3}], "hybrid functionals": [{"method": "B3LYP", "program": "our DFT code", "values": {"volume": 16.66, "a": 8.427, "b": 8.757, "c": 6.021, "β": 131.4}, "minus_measured": {"volume": 1.58, "a": 0.205, "b": 0.468, "c": 0.006, "β": -1.22}, "volume_above_measured_percent": 10.5, "vCPU_hours": 1.2, "longest_run": "Our DFT code, B3LYP single point (10 atoms, 60 k-points, spin-polarised): 83 s on 16 vCPUs (AMD EPYC)"}, {"method": "HSE06", "program": "our DFT code", "values": {"volume": 15.54, "a": 8.256, "b": 8.478, "c": 5.981, "β": 132.08}, "minus_measured": {"volume": 0.46, "a": 0.034, "b": 0.189, "c": -0.034, "β": -0.54}, "volume_above_measured_percent": 3.0, "vCPU_hours": 2.3, "longest_run": "Our DFT code, HSE06 single point (10 atoms, 60 k-points, spin-polarised): 2.5 min on 16 vCPUs (Intel Xeon)"}, {"method": "HSE06+D3", "program": "our DFT code", "values": {"volume": 14.4, "a": 8.112, "b": 8.121, "c": 5.993, "β": 133.17}, "minus_measured": {"volume": -0.68, "a": -0.11, "b": -0.168, "c": -0.022, "β": 0.55}, "volume_above_measured_percent": -4.5, "vCPU_hours": 1.6, "longest_run": "Our DFT code, HSE06+D3 single point (10 atoms, 60 k-points, spin-polarised): 3.2 min on 16 vCPUs (Intel Xeon)"}, {"method": "HSEsol", "program": "our DFT code", "values": {"volume": 14.71, "a": 8.129, "b": 8.276, "c": 5.942, "β": 132.61}, "minus_measured": {"volume": -0.37, "a": -0.093, "b": -0.013, "c": -0.073, "β": -0.01}, "volume_above_measured_percent": -2.5, "vCPU_hours": 5.1, "longest_run": "Our DFT code, HSEsol single point (10 atoms, 60 k-points, spin-polarised): 7.2 min on 16 vCPUs (Intel Xeon)"}, {"method": "PBE0", "program": "our DFT code", "values": {"volume": 15.51, "a": 8.256, "b": 8.469, "c": 5.981, "β": 132.12}, "minus_measured": {"volume": 0.43, "a": 0.034, "b": 0.18, "c": -0.034, "β": -0.5}, "volume_above_measured_percent": 2.8, "vCPU_hours": 1.5, "longest_run": "Our DFT code, PBE0 single point (10 atoms, 60 k-points, spin-polarised): 1.9 min on 16 vCPUs (AMD EPYC)"}, {"method": "r²SCAN0", "program": "our DFT code", "values": {"volume": 15.09, "a": 8.193, "b": 8.399, "c": 5.943, "β": 132.42}, "minus_measured": {"volume": 0.01, "a": -0.029, "b": 0.11, "c": -0.072, "β": -0.2}, "volume_above_measured_percent": 0.1, "vCPU_hours": 1.6, "longest_run": "Our DFT code, r²SCAN0 single point (10 atoms, 60 k-points, spin-polarised): 1.8 min on 16 vCPUs (AMD EPYC)"}, {"method": "r²SCANh", "program": "our DFT code", "values": {"volume": 15.06, "a": 8.156, "b": 8.371, "c": 5.979, "β": 132.43}, "minus_measured": {"volume": -0.02, "a": -0.066, "b": 0.082, "c": -0.036, "β": -0.19}, "volume_above_measured_percent": -0.1, "vCPU_hours": 1.6, "longest_run": "Our DFT code, r²SCANh single point (10 atoms, 60 k-points, spin-polarised): 2.4 min on 16 vCPUs (AMD EPYC)"}]}, "without_a_value": [{"methods": ["r²SCAN-L in VASP"], "why": "Our set-up doesn't run it."}, {"methods": ["OFR2 in VASP"], "why": "Our set-up doesn't run it."}]}